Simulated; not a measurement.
{"formula": "HgCl", "space_group": "I4/mmm", "property": "heat capacity and entropy", "units": {"standard entropy": "J/(K·mol of atoms)"}, "notes": ["A measured entropy includes any share of the spins and of the conduction electrons, and what expansion adds, which a value at a fixed volume leaves out.", "The starting structure is a measured one from the Crystallography Open Database, with 4 atoms in the primitive cell.", "A method without structure_from relaxed the crystal itself. Its time sums all of its runs on this crystal, with any search of magnetic orders. A method with structure_from starts from that ground state, whose runs its time leaves out, and so does one with relaxed_again_from, which then relaxes the crystal by its own method. Runs on elements and free atoms, which many crystals share, are mostly left out too. Machines differ, so like runs' times can differ severalfold. K-points are counted before symmetry."], "measured": [{"quantity": "standard entropy", "value": 47.9, "conditions": "at 298 K", "source": "quoted by the CRC Handbook of Chemistry and Physics, 2000"}], "calculated": {"learned potentials": [{"method": "PET-MAD, harmonic, on a structure that the potential relaxed and DFT didn't, at 298 K", "program": "the learned potential PET-MAD", "relaxed_again_from": "r²SCAN+rVV10", "calculation": "harmonic phonons in a learned potential", "notes": ["PET-MAD learned no dispersion forces, so the low modes that move whole layers, chains or molecules are unsure."], "values": {"standard entropy": 48.9}, "minus_measured": {"standard entropy": 1.0}, "vCPU_hours": 0.046, "longest_run": "phonopy, phonon dispersion from given force constants (4 atoms): 2 s on 4 vCPUs (AMD EPYC)"}, {"method": "PET-OMat, harmonic, on a structure that the potential relaxed and DFT didn't, at 298 K", "program": "the learned potential PET-OMat", "relaxed_again_from": "r²SCAN+rVV10", "calculation": "harmonic phonons in a learned potential", "notes": ["PET-OMat learned no dispersion forces, so the low modes that move whole layers, chains or molecules are unsure."], "values": {"standard entropy": 53.1}, "minus_measured": {"standard entropy": 5.2}, "vCPU_hours": 0.032, "longest_run": "phonopy, phonon dispersion from given force constants (4 atoms): 2 s on 4 vCPUs (AMD EPYC)"}], "GGAs": [{"method": "PBEsol, harmonic, at 298 K, on the crystal relaxed again in that", "program": "dft", "relaxed_again_from": "r²SCAN+rVV10", "calculation": "harmonic phonons", "values": {"standard entropy": 50.0}, "minus_measured": {"standard entropy": 2.1}, "vCPU_hours": 1.7, "longest_run": "PBEsol DFPT permittivity and Born charges with their ground state (4 atoms, 75 k-points, 144-point k-mesh for the field's response in a reduced basis): 2.1 min on 4 vCPUs (Intel Xeon)", "notes_on_the_results": {"notes": ["The crystal was first relaxed again in that method, from 26.79 to 27.03 Å³ per atom. That method has no dispersion forces, so the low modes that move whole layers, chains or molecules are unsure."]}}]}, "without_a_value": [{"methods": ["harmonic phonons (functional: r2SCAN)"], "why": "It ran, and gave no value of this that we count. Its report says: The following don't count as values, since they need every mode to be real."}, {"methods": ["harmonic phonons in a learned potential (potential: PET-OMAD)"], "why": "It ran, and gave no value of this that we count. Its report says: PET-OMAD learned no dispersion forces, so the low modes that move whole layers, chains or molecules are unsure."}]}